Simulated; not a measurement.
{"formula": "Co2Si", "space_group": "Pnma", "property": "cell", "units": {"volume": "Å³ per atom", "a": "Å", "b": "Å", "c": "Å"}, "notes": ["The measured volume is a single paper's, mostly at room temperature, and other papers' can differ from it by 1 or 2%.", "A calculated cell leaves out zero-point and thermal expansion, unless its method names them.", "The starting structure is a measured one from the Crystallography Open Database, with 12 atoms in the primitive cell.", "Each ground state has the lowest of a few collinear magnetic orders, which needn't be the real crystal's.", "A method without structure_from relaxed the crystal itself. Its time sums all of its runs on this crystal, with any search of magnetic orders. A method with structure_from starts from that ground state, whose runs its time leaves out, and so does one with relaxed_again_from, which then relaxes the crystal by its own method. Runs on elements and free atoms, which many crystals share, are mostly left out too. Machines differ, so like runs' times can differ severalfold. K-points are counted before symmetry."], "measured": [{"quantity": "volume", "value": 10.89, "conditions": "at an unlisted temperature", "source": "Wyckoff, Crystal Structures, volume 1, 1963; COD 9009209"}, {"quantity": "a", "value": 4.918, "conditions": "at an unlisted temperature", "source": "Wyckoff, Crystal Structures, volume 1, 1963; COD 9009209"}, {"quantity": "b", "value": 3.738, "conditions": "at an unlisted temperature", "source": "Wyckoff, Crystal Structures, volume 1, 1963; COD 9009209"}, {"quantity": "c", "value": 7.109, "conditions": "at an unlisted temperature", "source": "Wyckoff, Crystal Structures, volume 1, 1963; COD 9009209"}], "calculated": {"learned potentials": [{"method": "MACE-MPA-0 (a learned potential that was trained on PBE), at its own relaxed structure and not DFT's", "program": "UPET 0.3.1; MACE 0.3.16; ASE 3.30", "calculation": "a look by learned potentials", "values": {"volume": 10.62}, "minus_measured": {"volume": -0.27}, "vCPU_hours": 0.49, "longest_run": "The learned potentials MACE-MPA-0, PET-MAD, PET-OMat and PET-OMATPES, relaxation in each (43 atoms): 49 s on 4 vCPUs (AMD EPYC)", "time_is_shared_with": ["PET-OMATPES", "PET-OMat"]}, {"method": "PET-OMat (a learned potential that was trained on PBE), at its own relaxed structure and not DFT's", "program": "UPET 0.3.1; MACE 0.3.16; ASE 3.30", "calculation": "a look by learned potentials", "values": {"volume": 10.65}, "minus_measured": {"volume": -0.24}, "vCPU_hours": 0.49, "longest_run": "The learned potentials MACE-MPA-0, PET-MAD, PET-OMat and PET-OMATPES, relaxation in each (43 atoms): 49 s on 4 vCPUs (AMD EPYC)", "time_is_shared_with": ["PET-OMATPES", "MACE-MPA-0"]}, {"method": "PET-OMATPES (a learned potential that was trained on r²SCAN), at its own relaxed structure and not DFT's", "program": "UPET 0.3.1; MACE 0.3.16; ASE 3.30", "calculation": "a look by learned potentials", "values": {"volume": 10.44}, "minus_measured": {"volume": -0.45}, "vCPU_hours": 0.49, "longest_run": "The learned potentials MACE-MPA-0, PET-MAD, PET-OMat and PET-OMATPES, relaxation in each (43 atoms): 49 s on 4 vCPUs (AMD EPYC)", "time_is_shared_with": ["PET-OMat", "MACE-MPA-0"]}], "the local density approximation": [{"method": "LDA", "program": "our DFT code", "values": {"volume": 9.98, "a": 4.763, "b": 3.635, "c": 6.914}, "minus_measured": {"volume": -0.91, "a": -0.155, "b": -0.103, "c": -0.195}, "volume_above_measured_percent": -8.4, "magnetic_order": "ferromagnetic, undecided", "vCPU_hours": 1.5, "longest_run": "Our DFT code, LDA single point (24 atoms, 144 k-points, spin-polarised, light settings): 60 s on 16 vCPUs (AMD EPYC)"}], "GGAs": [{"method": "AM05", "program": "VASP 6.6.1", "values": {"volume": 10.19, "a": 4.79, "b": 3.666, "c": 6.965}, "minus_measured": {"volume": -0.7, "a": -0.128, "b": -0.072, "c": -0.144}, "volume_above_measured_percent": -6.4, "magnetic_order": "ferromagnetic, undecided"}, {"method": "BLYP", "program": "our DFT code", "values": {"volume": 11.18, "a": 5.05, "b": 3.746, "c": 7.094}, "minus_measured": {"volume": 0.29, "a": 0.132, "b": 0.008, "c": -0.015}, "volume_above_measured_percent": 2.7, "magnetic_order": "ferromagnetic", "vCPU_hours": 3.6, "longest_run": "Our DFT code, BLYP single point (12 atoms, 240 k-points, spin-polarised, light settings): 3.3 min on 4 vCPUs (Intel Xeon)"}, {"method": "PBE", "program": "VASP 6.6.1", "values": {"volume": 10.64, "a": 4.884, "b": 3.712, "c": 7.042}, "minus_measured": {"volume": -0.25, "a": -0.034, "b": -0.026, "c": -0.067}, "volume_above_measured_percent": -2.3, "magnetic_order": "ferromagnetic, undecided"}, {"method": "PBE", "program": "our DFT code", "values": {"volume": 10.63, "a": 4.882, "b": 3.711, "c": 7.041}, "minus_measured": {"volume": -0.26, "a": -0.036, "b": -0.027, "c": -0.068}, "volume_above_measured_percent": -2.4, "magnetic_order": "ferromagnetic", "vCPU_hours": 4.1, "longest_run": "Our DFT code, PBE single point (12 atoms, 240 k-points, spin-polarised, light settings): 6.4 min on 4 vCPUs (Intel Xeon)"}, {"method": "PBEsol", "program": "our DFT code", "values": {"volume": 10.25, "a": 4.807, "b": 3.67, "c": 6.973}, "minus_measured": {"volume": -0.64, "a": -0.111, "b": -0.068, "c": -0.136}, "volume_above_measured_percent": -5.9, "magnetic_order": "ferromagnetic, undecided", "vCPU_hours": 0.46, "longest_run": "Our DFT code, PBEsol single point (12 atoms, 280 k-points, spin-polarised, light settings): 32 s on 4 vCPUs (AMD EPYC)"}, {"method": "PBEsol", "program": "VASP 6.6.1", "values": {"volume": 10.26, "a": 4.806, "b": 3.671, "c": 6.975}, "minus_measured": {"volume": -0.63, "a": -0.112, "b": -0.067, "c": -0.134}, "volume_above_measured_percent": -5.8, "magnetic_order": "ferromagnetic, undecided"}, {"method": "revPBE", "program": "our DFT code", "values": {"volume": 10.82, "a": 4.918, "b": 3.733, "c": 7.07}, "minus_measured": {"volume": -0.07, "a": 0.0, "b": -0.005, "c": -0.039}, "volume_above_measured_percent": -0.7, "magnetic_order": "ferromagnetic", "vCPU_hours": 6.1, "longest_run": "Our DFT code, revPBE single point (12 atoms, 240 k-points, spin-polarised, light settings): 7.0 min on 4 vCPUs (Intel Xeon)"}, {"method": "RPBE", "program": "our DFT code", "values": {"volume": 10.89, "a": 4.933, "b": 3.742, "c": 7.081}, "minus_measured": {"volume": 0.0, "a": 0.015, "b": 0.004, "c": -0.028}, "volume_above_measured_percent": 0.0, "magnetic_order": "ferromagnetic", "vCPU_hours": 11, "longest_run": "Our DFT code, RPBE relaxation (24 atoms, 144 k-points, spin-polarised, 3 steps): 17 min on 16 vCPUs (Intel Xeon)"}], "GGAs with dispersion forces": [{"method": "BEEF-vdW", "program": "VASP 6.6.1", "values": {"volume": 10.76, "a": 4.912, "b": 3.731, "c": 7.045}, "minus_measured": {"volume": -0.13, "a": -0.006, "b": -0.007, "c": -0.064}, "volume_above_measured_percent": -1.2, "magnetic_order": "ferromagnetic"}, {"method": "optB86b-vdW", "program": "VASP 6.6.1", "values": {"volume": 10.46, "a": 4.85, "b": 3.692, "c": 7.011}, "minus_measured": {"volume": -0.43, "a": -0.068, "b": -0.046, "c": -0.098}, "volume_above_measured_percent": -3.9, "magnetic_order": "ferromagnetic, undecided"}, {"method": "optB88-vdW", "program": "VASP 6.6.1", "values": {"volume": 10.66, "a": 4.905, "b": 3.708, "c": 7.037}, "minus_measured": {"volume": -0.23, "a": -0.013, "b": -0.03, "c": -0.072}, "volume_above_measured_percent": -2.1, "magnetic_order": "ferromagnetic"}, {"method": "PBE+D3", "program": "our DFT code", "values": {"volume": 10.28, "a": 4.813, "b": 3.674, "c": 6.977}, "minus_measured": {"volume": -0.61, "a": -0.105, "b": -0.064, "c": -0.132}, "volume_above_measured_percent": -5.6, "magnetic_order": "ferromagnetic, undecided", "vCPU_hours": 2.2, "longest_run": "Our DFT code, PBE+D3 single point (12 atoms, 280 k-points, spin-polarised, light settings): 2.2 min on 4 vCPUs (AMD EPYC)"}, {"method": "rev-vdW-DF2", "program": "VASP 6.6.1", "values": {"volume": 10.49, "a": 4.856, "b": 3.694, "c": 7.015}, "minus_measured": {"volume": -0.4, "a": -0.062, "b": -0.044, "c": -0.094}, "volume_above_measured_percent": -3.7, "magnetic_order": "ferromagnetic, undecided"}, {"method": "revPBE+D3", "program": "our DFT code", "values": {"volume": 10.12, "a": 4.78, "b": 3.659, "c": 6.943}, "minus_measured": {"volume": -0.77, "a": -0.138, "b": -0.079, "c": -0.166}, "volume_above_measured_percent": -7.1, "magnetic_order": "ferromagnetic, undecided", "vCPU_hours": 2.1, "longest_run": "Our DFT code, revPBE+D3 single point (12 atoms, 280 k-points, spin-polarised, light settings): 2.2 min on 4 vCPUs (AMD EPYC)"}, {"method": "rVV10", "program": "VASP 6.6.1", "values": {"volume": 10.77, "a": 4.904, "b": 3.728, "c": 7.071}, "minus_measured": {"volume": -0.12, "a": -0.014, "b": -0.01, "c": -0.038}, "volume_above_measured_percent": -1.1, "magnetic_order": "ferromagnetic, undecided"}, {"method": "vdW-DF-cx", "program": "VASP 6.6.1", "values": {"volume": 10.34, "a": 4.823, "b": 3.68, "c": 6.991}, "minus_measured": {"volume": -0.55, "a": -0.095, "b": -0.058, "c": -0.118}, "volume_above_measured_percent": -5.0, "magnetic_order": "ferromagnetic, undecided"}, {"method": "vdW-DF2", "program": "VASP 6.6.1", "values": {"volume": 11.4, "a": 5.075, "b": 3.774, "c": 7.141}, "minus_measured": {"volume": 0.51, "a": 0.157, "b": 0.036, "c": 0.032}, "volume_above_measured_percent": 4.7, "magnetic_order": "ferromagnetic, undecided"}, {"method": "vdW-DF3-opt2", "program": "VASP 6.6.1", "values": {"volume": 10.45, "a": 4.851, "b": 3.69, "c": 7.009}, "minus_measured": {"volume": -0.44, "a": -0.067, "b": -0.048, "c": -0.1}, "volume_above_measured_percent": -4.0, "magnetic_order": "ferromagnetic, undecided"}], "meta-GGAs": [{"method": "LAK", "program": "VASP 6.6.1", "values": {"volume": 11.07, "a": 4.895, "b": 3.784, "c": 7.17}, "minus_measured": {"volume": 0.18, "a": -0.023, "b": 0.046, "c": 0.061}, "volume_above_measured_percent": 1.6, "magnetic_order": "antiferromagnetic"}, {"method": "MS2", "program": "VASP 6.6.1", "notes": ["In our tests on magnetic metals, MS2's runs in VASP on one structure settled in states up to 0.17 eV per atom apart."], "values": {"volume": 10.42, "a": 4.82, "b": 3.693, "c": 7.024}, "minus_measured": {"volume": -0.47, "a": -0.098, "b": -0.045, "c": -0.085}, "volume_above_measured_percent": -4.4, "magnetic_order": "antiferromagnetic"}, {"method": "OFR2", "program": "VASP 6.6.1", "values": {"volume": 10.31, "a": 4.827, "b": 3.683, "c": 6.959}, "minus_measured": {"volume": -0.58, "a": -0.091, "b": -0.055, "c": -0.15}, "volume_above_measured_percent": -5.3, "magnetic_order": "ferromagnetic"}, {"method": "revTPSS", "program": "VASP 6.6.1", "values": {"volume": 10.22, "a": 4.797, "b": 3.679, "c": 6.952}, "minus_measured": {"volume": -0.67, "a": -0.121, "b": -0.059, "c": -0.157}, "volume_above_measured_percent": -6.1, "magnetic_order": "ferromagnetic, undecided"}, {"method": "r²SCAN", "program": "our DFT code", "values": {"volume": 10.44, "a": 4.853, "b": 3.705, "c": 6.966}, "minus_measured": {"volume": -0.45, "a": -0.065, "b": -0.033, "c": -0.143}, "volume_above_measured_percent": -4.2, "magnetic_order": "ferromagnetic", "vCPU_hours": 7.4, "H100_GPU_hours": 0.037, "longest_run": "Our DFT code, r²SCAN relaxation (12 atoms, 320 k-points, spin-polarised, 8 steps): 34 min on 4 vCPUs (Intel Xeon 6975P-C)"}, {"method": "r²SCAN", "program": "VASP 6.6.1", "values": {"volume": 10.42, "a": 4.85, "b": 3.703, "c": 6.961}, "minus_measured": {"volume": -0.47, "a": -0.068, "b": -0.035, "c": -0.148}, "volume_above_measured_percent": -4.3, "magnetic_order": "ferromagnetic"}, {"method": "r²SCAN", "program": "ABINIT 10.8.3", "values": {"volume": 10.46, "a": 4.859, "b": 3.707, "c": 6.968}, "minus_measured": {"volume": -0.43, "a": -0.059, "b": -0.031, "c": -0.141}, "volume_above_measured_percent": -4.0, "magnetic_order": "ferromagnetic"}, {"method": "r²SCAN+D3", "program": "our DFT code", "values": {"volume": 10.28, "a": 4.821, "b": 3.689, "c": 6.935}, "minus_measured": {"volume": -0.61, "a": -0.097, "b": -0.049, "c": -0.174}, "volume_above_measured_percent": -5.6, "magnetic_order": "ferromagnetic", "vCPU_hours": 6.1, "longest_run": "Our DFT code, r²SCAN+D3 relaxation (12 atoms, 320 k-points, spin-polarised, 8 steps): 6.8 min on 16 vCPUs (AMD EPYC)"}, {"method": "r²SCAN+D4", "program": "our DFT code", "values": {"volume": 10.34, "a": 4.833, "b": 3.695, "c": 6.946}, "minus_measured": {"volume": -0.55, "a": -0.085, "b": -0.043, "c": -0.163}, "volume_above_measured_percent": -5.1, "magnetic_order": "ferromagnetic", "vCPU_hours": 2.9, "longest_run": "Our DFT code, r²SCAN+D4 single point (12 atoms, 280 k-points, spin-polarised, light settings): 5.1 min on 4 vCPUs (Intel Xeon)"}, {"method": "r²SCAN+rVV10", "program": "our DFT code", "values": {"volume": 10.36, "a": 4.836, "b": 3.698, "c": 6.951}, "minus_measured": {"volume": -0.53, "a": -0.082, "b": -0.04, "c": -0.158}, "volume_above_measured_percent": -4.9, "magnetic_order": "ferromagnetic", "vCPU_hours": 4.4, "longest_run": "Our DFT code, r²SCAN+rVV10 single point (12 atoms, 280 k-points, spin-polarised, light settings): 5.0 min on 16 vCPUs (AMD EPYC)"}], "hybrid functionals": [{"method": "B3LYP", "program": "our DFT code", "values": {"volume": 11.19, "a": 4.939, "b": 3.773, "c": 7.203}, "minus_measured": {"volume": 0.3, "a": 0.021, "b": 0.035, "c": 0.094}, "volume_above_measured_percent": 2.7, "magnetic_order": "antiferromagnetic", "vCPU_hours": 137, "H100_GPU_hours": 0.037, "longest_run": "Our DFT code, B3LYP relaxation (24 atoms, 54 k-points, spin-polarised, 7 steps): 54 min on 32 vCPUs (AMD EPYC)"}, {"method": "HSE06", "program": "our DFT code", "values": {"volume": 11.08, "a": 5.059, "b": 3.692, "c": 7.122}, "minus_measured": {"volume": 0.19, "a": 0.141, "b": -0.046, "c": 0.013}, "volume_above_measured_percent": 1.8, "magnetic_order": "ferromagnetic, undecided", "vCPU_hours": 59, "H100_GPU_hours": 0.037, "longest_run": "Our DFT code, HSE06 relaxation (24 atoms, 54 k-points, spin-polarised, 10 steps): 49 min on 32 vCPUs (AMD EPYC)"}, {"method": "HSE06+D3", "program": "our DFT code", "values": {"volume": 10.4, "a": 4.772, "b": 3.748, "c": 6.976}, "minus_measured": {"volume": -0.49, "a": -0.146, "b": 0.01, "c": -0.133}, "volume_above_measured_percent": -4.5, "magnetic_order": "antiferromagnetic, undecided", "vCPU_hours": 58, "longest_run": "Our DFT code, HSE06+D3 relaxation (24 atoms, 54 k-points, spin-polarised, 7 steps): 52 min on 32 vCPUs (Intel Xeon)"}, {"method": "HSEsol", "program": "our DFT code", "values": {"volume": 10.51, "a": 4.796, "b": 3.755, "c": 7.001}, "minus_measured": {"volume": -0.38, "a": -0.122, "b": 0.017, "c": -0.108}, "volume_above_measured_percent": -3.5, "magnetic_order": "antiferromagnetic", "vCPU_hours": 54, "H100_GPU_hours": 0.037, "longest_run": "Our DFT code, HSEsol relaxation (24 atoms, 54 k-points, spin-polarised, 6 steps): 55 min on 32 vCPUs (AMD EPYC)"}, {"method": "PBE0", "program": "our DFT code", "values": {"volume": 10.87, "a": 4.843, "b": 3.816, "c": 7.061}, "minus_measured": {"volume": -0.02, "a": -0.075, "b": 0.078, "c": -0.048}, "volume_above_measured_percent": -0.2, "magnetic_order": "antiferromagnetic", "vCPU_hours": 80, "H100_GPU_hours": 0.037, "longest_run": "Our DFT code, PBE0 relaxation (24 atoms, 54 k-points, spin-polarised, 7 steps): 45 min on 32 vCPUs (AMD EPYC)"}, {"method": "r²SCAN0", "program": "our DFT code", "values": {"volume": 11.17, "a": 4.87, "b": 3.909, "c": 7.039}, "minus_measured": {"volume": 0.28, "a": -0.048, "b": 0.171, "c": -0.07}, "volume_above_measured_percent": 2.5, "magnetic_order": "ferrimagnetic", "vCPU_hours": 162, "H100_GPU_hours": 0.037, "longest_run": "Our DFT code, r²SCAN0 relaxation (24 atoms, 54 k-points, spin-polarised, 12 steps): 3.2 h on 32 vCPUs (AMD EPYC)"}, {"method": "r²SCANh", "program": "our DFT code", "values": {"volume": 10.61, "a": 4.828, "b": 3.761, "c": 7.012}, "minus_measured": {"volume": -0.28, "a": -0.09, "b": 0.023, "c": -0.097}, "volume_above_measured_percent": -2.6, "magnetic_order": "antiferromagnetic", "vCPU_hours": 62, "H100_GPU_hours": 0.037, "longest_run": "Our DFT code, r²SCANh relaxation (24 atoms, 54 k-points, spin-polarised, 12 steps): 70 min on 32 vCPUs (AMD EPYC)"}]}, "without_a_value": [{"methods": ["PBE+U in our DFT code"], "why": "Our set-up doesn't run it: PBE+U's Hubbard U and elements' energies were fitted to oxides, and don't hold in an alloy."}, {"methods": ["SCAN in VASP"], "why": "Our set-up doesn't run it."}, {"methods": ["r²SCAN-L in VASP"], "why": "It gave no result. The electrons settled in another state when the bands were calculated."}]}